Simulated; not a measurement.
{"formula": "CaTe", "space_group": "Fm-3m", "property": "stiffness", "units": {"bulk modulus": "GPa"}, "notes": ["Crystals usually soften as they warm, so a modulus that is measured at room temperature tends to lie below the true one at 0 K.", "The starting structure is a measured one from the Crystallography Open Database, with 2 atoms in the primitive cell.", "A method without structure_from relaxed the crystal itself. Its time sums all of its runs on this crystal, with any search of magnetic orders. A method with structure_from starts from that ground state, whose runs its time leaves out, and so does one with relaxed_again_from, which then relaxes the crystal by its own method. Runs on elements and free atoms, which many crystals share, are mostly left out too. Machines differ, so like runs' times can differ severalfold. K-points are counted before symmetry."], "measured": [{"quantity": "bulk modulus", "value": 41.8, "source": "quoted by Rakesh Roshan et al., arXiv:2110.13857, 2021"}], "calculated": {"learned potentials": [{"method": "PET-MAD, Reuss's bound at 300 K, on a structure that the potential relaxed and DFT didn't", "program": "the learned potential PET-MAD", "relaxed_again_from": "r²SCAN+rVV10", "calculation": "quasi-harmonic phonons in a learned potential", "values": {"bulk modulus": 39.1}, "details": {"bulk modulus": "and 40.4 at 0 K without vibrations"}, "minus_measured": {"bulk modulus": -2.7}, "vCPU_hours": 0.049, "longest_run": "The learned potential PET-MAD, relaxation, and quasi-harmonic phonons in supercells (2-atom unit cell): 32 s on 4 vCPUs (AMD EPYC)"}, {"method": "PET-OMAD, Reuss's bound at 300 K, on a structure that the potential relaxed and DFT didn't", "program": "the learned potential PET-OMAD", "relaxed_again_from": "r²SCAN+rVV10", "calculation": "quasi-harmonic phonons in a learned potential", "values": {"bulk modulus": 36.4}, "details": {"bulk modulus": "and 38.4 at 0 K without vibrations"}, "minus_measured": {"bulk modulus": -5.4}, "vCPU_hours": 0.043, "longest_run": "The learned potential PET-OMAD, relaxation, and quasi-harmonic phonons in supercells (2-atom unit cell): 29 s on 4 vCPUs (AMD EPYC)"}, {"method": "PET-OMat, Reuss's bound at 300 K, on a structure that the potential relaxed and DFT didn't", "program": "the learned potential PET-OMat", "relaxed_again_from": "r²SCAN+rVV10", "calculation": "quasi-harmonic phonons in a learned potential", "values": {"bulk modulus": 34.5}, "details": {"bulk modulus": "and 36.9 at 0 K without vibrations"}, "minus_measured": {"bulk modulus": -7.3}, "vCPU_hours": 0.042, "longest_run": "The learned potential PET-OMat, relaxation, and quasi-harmonic phonons in supercells (2-atom unit cell): 28 s on 4 vCPUs (AMD EPYC)"}], "the local density approximation": [{"method": "LDA", "program": "our DFT code", "structure_from": "LDA", "calculation": "small strains", "values": {"bulk modulus": 44.3}, "minus_measured": {"bulk modulus": 2.5}, "vCPU_hours": 0.0044, "longest_run": "Our DFT code, LDA relaxation in a fixed cell for the elastic constants (2 atoms, 7×7×7 k-mesh, 1 step): 2 s on 4 vCPUs (AMD EPYC)"}], "GGAs": [{"method": "AM05", "program": "VASP 6.6.1", "structure_from": "AM05", "calculation": "small strains", "values": {"bulk modulus": 38.0}, "minus_measured": {"bulk modulus": -3.8}}, {"method": "BLYP", "program": "our DFT code", "structure_from": "BLYP", "calculation": "small strains", "values": {"bulk modulus": 33.9}, "minus_measured": {"bulk modulus": -7.9}, "vCPU_hours": 0.0044, "longest_run": "Our DFT code, BLYP relaxation in a fixed cell for the elastic constants (2 atoms, 7×7×7 k-mesh, 1 step): 2 s on 4 vCPUs (AMD EPYC)"}, {"method": "PBE", "program": "our DFT code", "structure_from": "PBE", "calculation": "small strains", "values": {"bulk modulus": 37.1}, "minus_measured": {"bulk modulus": -4.7}, "vCPU_hours": 0.0022, "longest_run": "Our DFT code, PBE relaxation in a fixed cell for the elastic constants (2 atoms, 7×7×7 k-mesh, 1 step): 1 s on 4 vCPUs (AMD EPYC)"}, {"method": "PBEsol", "program": "our DFT code", "structure_from": "PBEsol", "calculation": "small strains", "values": {"bulk modulus": 40.4}, "minus_measured": {"bulk modulus": -1.4}, "vCPU_hours": 0.0033, "longest_run": "Our DFT code, PBEsol relaxation in a fixed cell for the elastic constants (2 atoms, 7×7×7 k-mesh, 1 step): 2 s on 4 vCPUs (AMD EPYC)"}, {"method": "PBEsol, Reuss's bound at 300 K, on the crystal relaxed again in that", "program": "Our DFT code; the learned potential PET-OMAD; the learned potential PET-MAD; the learned potential PET-OMat", "relaxed_again_from": "r²SCAN+rVV10", "calculation": "quasi-harmonic phonons", "notes": ["Learned potentials only chose its wavevectors and screened its stability."], "values": {"bulk modulus": 38.6}, "details": {"bulk modulus": "and 40.6 at 0 K without vibrations"}, "minus_measured": {"bulk modulus": -3.2}, "vCPU_hours": 0.29, "longest_run": "Our DFT code, PBEsol single point (8 atoms, 96 k-points): 22 s on 4 vCPUs (Intel Xeon)"}, {"method": "revPBE", "program": "our DFT code", "structure_from": "revPBE", "calculation": "small strains", "values": {"bulk modulus": 34.3}, "minus_measured": {"bulk modulus": -7.5}, "vCPU_hours": 0.0033, "longest_run": "Our DFT code, revPBE relaxation in a fixed cell for the elastic constants (2 atoms, 7×7×7 k-mesh, 1 step): 2 s on 4 vCPUs (AMD EPYC)"}, {"method": "RPBE", "program": "our DFT code", "structure_from": "RPBE", "calculation": "small strains", "values": {"bulk modulus": 33.5}, "minus_measured": {"bulk modulus": -8.3}, "vCPU_hours": 0.0022, "longest_run": "Our DFT code, RPBE relaxation in a fixed cell for the elastic constants (2 atoms, 7×7×7 k-mesh, 1 step): 1 s on 4 vCPUs (AMD EPYC)"}], "GGAs with dispersion forces": [{"method": "BEEF-vdW", "program": "VASP 6.6.1", "structure_from": "BEEF-vdW", "calculation": "small strains", "values": {"bulk modulus": 34.8}, "minus_measured": {"bulk modulus": -7.0}}, {"method": "optB86b-vdW", "program": "VASP 6.6.1", "structure_from": "optB86b-vdW", "calculation": "small strains", "values": {"bulk modulus": 39.8}, "minus_measured": {"bulk modulus": -2.0}}, {"method": "optB88-vdW", "program": "VASP 6.6.1", "structure_from": "optB88-vdW", "calculation": "small strains", "values": {"bulk modulus": 39.8}, "minus_measured": {"bulk modulus": -2.0}}, {"method": "PBE+D3", "program": "our DFT code", "structure_from": "PBE+D3", "calculation": "small strains", "values": {"bulk modulus": 41.3}, "minus_measured": {"bulk modulus": -0.5}, "vCPU_hours": 0.0044, "longest_run": "Our DFT code, PBE+D3 relaxation in a fixed cell for the elastic constants (2 atoms, 7×7×7 k-mesh, 1 step): 2 s on 4 vCPUs (AMD EPYC)"}, {"method": "rev-vdW-DF2", "program": "VASP 6.6.1", "structure_from": "rev-vdW-DF2", "calculation": "small strains", "values": {"bulk modulus": 39.4}, "minus_measured": {"bulk modulus": -2.4}}, {"method": "revPBE+D3", "program": "our DFT code", "structure_from": "revPBE+D3", "calculation": "small strains", "values": {"bulk modulus": 41.9}, "minus_measured": {"bulk modulus": 0.1}, "vCPU_hours": 0.0022, "longest_run": "Our DFT code, revPBE+D3 relaxation in a fixed cell for the elastic constants (2 atoms, 7×7×7 k-mesh, 1 step): 1 s on 4 vCPUs (AMD EPYC)"}, {"method": "rVV10", "program": "VASP 6.6.1", "structure_from": "rVV10", "calculation": "small strains", "values": {"bulk modulus": 38.5}, "minus_measured": {"bulk modulus": -3.3}}, {"method": "vdW-DF-cx", "program": "VASP 6.6.1", "structure_from": "vdW-DF-cx", "calculation": "small strains", "values": {"bulk modulus": 39.6}, "minus_measured": {"bulk modulus": -2.2}}, {"method": "vdW-DF2", "program": "VASP 6.6.1", "structure_from": "vdW-DF2", "calculation": "small strains", "values": {"bulk modulus": 35.2}, "minus_measured": {"bulk modulus": -6.6}}, {"method": "vdW-DF3-opt2", "program": "VASP 6.6.1", "structure_from": "vdW-DF3-opt2", "calculation": "small strains", "values": {"bulk modulus": 40.2}, "minus_measured": {"bulk modulus": -1.6}}], "meta-GGAs": [{"method": "LAK", "program": "VASP 6.6.1", "structure_from": "LAK", "calculation": "small strains", "values": {"bulk modulus": 39.3}, "minus_measured": {"bulk modulus": -2.5}}, {"method": "MS2", "program": "VASP 6.6.1", "structure_from": "MS2", "calculation": "small strains", "values": {"bulk modulus": 39.2}, "minus_measured": {"bulk modulus": -2.6}}, {"method": "OFR2", "program": "VASP 6.6.1", "structure_from": "OFR2", "calculation": "small strains", "values": {"bulk modulus": 41.7}, "minus_measured": {"bulk modulus": -0.1}}, {"method": "revTPSS", "program": "VASP 6.6.1", "structure_from": "revTPSS", "calculation": "small strains", "values": {"bulk modulus": 37.7}, "minus_measured": {"bulk modulus": -4.1}}, {"method": "r²SCAN", "program": "our DFT code", "structure_from": "r²SCAN", "calculation": "small strains", "values": {"bulk modulus": 40.0}, "minus_measured": {"bulk modulus": -1.8}, "vCPU_hours": 0.0067, "longest_run": "Our DFT code, r²SCAN relaxation in a fixed cell for the elastic constants (2 atoms, 7×7×7 k-mesh, 1 step): 3 s on 4 vCPUs (AMD EPYC)"}, {"method": "r²SCAN", "program": "VASP 6.6.1", "structure_from": "r²SCAN", "calculation": "small strains", "values": {"bulk modulus": 39.8}, "minus_measured": {"bulk modulus": -2.0}}, {"method": "r²SCAN+D3", "program": "our DFT code", "structure_from": "r²SCAN+D3", "calculation": "small strains", "values": {"bulk modulus": 41.7}, "minus_measured": {"bulk modulus": -0.1}, "vCPU_hours": 0.0067, "longest_run": "Our DFT code, r²SCAN+D3 relaxation in a fixed cell for the elastic constants (2 atoms, 7×7×7 k-mesh, 1 step): 3 s on 4 vCPUs (AMD EPYC)"}, {"method": "r²SCAN+D4", "program": "our DFT code", "structure_from": "r²SCAN+D4", "calculation": "small strains", "values": {"bulk modulus": 41.1}, "minus_measured": {"bulk modulus": -0.7}, "vCPU_hours": 0.011, "longest_run": "Our DFT code, r²SCAN+D4 relaxation in a fixed cell for the elastic constants (2 atoms, 7×7×7 k-mesh, 1 step): 3 s on 4 vCPUs (AMD EPYC)"}, {"method": "r²SCAN+rVV10", "program": "our DFT code", "structure_from": "r²SCAN+rVV10", "calculation": "small strains", "values": {"bulk modulus": 41.6}, "minus_measured": {"bulk modulus": -0.2}, "vCPU_hours": 0.01, "longest_run": "Our DFT code, r²SCAN+rVV10 relaxation in a fixed cell for the elastic constants (2 atoms, 7×7×7 k-mesh, 1 step): 5 s on 4 vCPUs (AMD EPYC)"}, {"method": "r²SCAN+rVV10, Reuss's bound at 300 K", "program": "Our DFT code; the learned potential PET-OMAD; the learned potential PET-MAD; the learned potential PET-OMat", "structure_from": "r²SCAN+rVV10", "calculation": "quasi-harmonic phonons", "notes": ["Learned potentials only chose its wavevectors and screened its stability."], "values": {"bulk modulus": 39.8}, "details": {"bulk modulus": "and 41.7 at 0 K without vibrations"}, "minus_measured": {"bulk modulus": -2.0}, "vCPU_hours": 1.6, "longest_run": "Our DFT code, r²SCAN+rVV10 single point (8 atoms, 96 k-points): 2.4 min on 4 vCPUs (Intel Xeon)"}, {"method": "SCAN", "program": "VASP 6.6.1", "structure_from": "SCAN", "calculation": "small strains", "values": {"bulk modulus": 40.0}, "minus_measured": {"bulk modulus": -1.8}}], "hybrid functionals": [{"method": "B3LYP", "program": "our DFT code", "structure_from": "B3LYP", "calculation": "small strains in a hybrid", "notes": ["Our DFT code strained the relaxed crystal in B3LYP. Its stresses are corrected for a coarse k-mesh by runs of r²SCAN."], "values": {"bulk modulus": 36.3}, "minus_measured": {"bulk modulus": -5.5}, "vCPU_hours": 0.042, "longest_run": "Our DFT code, r²SCAN relaxation in a fixed cell for the elastic constants (2 atoms, 7×7×7 k-mesh, 1 step): 3 s on 4 vCPUs (AMD EPYC)"}, {"method": "HSE06", "program": "our DFT code", "structure_from": "HSE06", "calculation": "small strains in HSE06", "notes": ["Our DFT code strained the relaxed crystal in HSE06. Its stresses are corrected for a coarse k-mesh by runs of r²SCAN."], "values": {"bulk modulus": 39.1}, "minus_measured": {"bulk modulus": -2.7}, "vCPU_hours": 0.062, "longest_run": "Our DFT code, HSE06 relaxation in a fixed cell for the elastic constants (2 atoms, 4×4×4 k-mesh, 1 step): 5 s on 16 vCPUs (Intel Xeon)"}, {"method": "HSE06+D3", "program": "our DFT code", "structure_from": "HSE06+D3", "calculation": "small strains in HSE06", "notes": ["Our DFT code strained the relaxed crystal in HSE06+D3. Its stresses are corrected for a coarse k-mesh by runs of r²SCAN+rVV10."], "values": {"bulk modulus": 44.9}, "minus_measured": {"bulk modulus": 3.1}, "vCPU_hours": 0.07, "longest_run": "Our DFT code, r²SCAN+rVV10 relaxation in a fixed cell for the elastic constants (2 atoms, 7×7×7 k-mesh, 1 step): 5 s on 4 vCPUs (AMD EPYC)"}, {"method": "HSEsol", "program": "our DFT code", "structure_from": "HSEsol", "calculation": "small strains in a hybrid", "notes": ["Our DFT code strained the relaxed crystal in HSEsol. Its stresses are corrected for a coarse k-mesh by runs of r²SCAN."], "values": {"bulk modulus": 41.1}, "minus_measured": {"bulk modulus": -0.7}, "vCPU_hours": 0.06, "longest_run": "Our DFT code, HSEsol relaxation in a fixed cell for the elastic constants (2 atoms, 5×5×5 k-mesh, 1 step): 5 s on 16 vCPUs (AMD EPYC)"}, {"method": "PBE0", "program": "our DFT code", "structure_from": "PBE0", "calculation": "small strains in a hybrid", "notes": ["Our DFT code strained the relaxed crystal in PBE0. Its stresses are corrected for a coarse k-mesh by runs of r²SCAN."], "values": {"bulk modulus": 39.3}, "minus_measured": {"bulk modulus": -2.5}, "vCPU_hours": 0.053, "longest_run": "Our DFT code, r²SCAN relaxation in a fixed cell for the elastic constants (2 atoms, 7×7×7 k-mesh, 1 step): 4 s on 4 vCPUs (AMD EPYC)"}, {"method": "r²SCAN0", "program": "our DFT code", "structure_from": "r²SCAN0", "calculation": "small strains in a hybrid", "notes": ["Our DFT code strained the relaxed crystal in r²SCAN0. Its stresses are corrected for a coarse k-mesh by runs of r²SCAN."], "values": {"bulk modulus": 40.5}, "minus_measured": {"bulk modulus": -1.3}, "vCPU_hours": 0.067, "longest_run": "Our DFT code, r²SCAN0 relaxation in a fixed cell for the elastic constants (2 atoms, 4×4×4 k-mesh, 1 step): 6 s on 16 vCPUs (AMD EPYC)"}, {"method": "r²SCANh", "program": "our DFT code", "structure_from": "r²SCANh", "calculation": "small strains in a hybrid", "notes": ["Our DFT code strained the relaxed crystal in r²SCANh. Its stresses are corrected for a coarse k-mesh by runs of r²SCAN."], "values": {"bulk modulus": 40.3}, "minus_measured": {"bulk modulus": -1.5}, "vCPU_hours": 0.062, "longest_run": "Our DFT code, r²SCANh relaxation in a fixed cell for the elastic constants (2 atoms, 4×4×4 k-mesh, 1 step): 5 s on 16 vCPUs (AMD EPYC)"}], "the RPA": [{"method": "RPA", "program": "VASP 6.6.1; our DFT code", "structure_from": "r²SCAN+rVV10", "calculation": "the RPA on the bulk modulus", "uncertainty_of_the_calculation": {"bulk modulus": 2.5}, "values": {"bulk modulus": 41.1}, "minus_measured": {"bulk modulus": -0.7}}], "quantum Monte Carlo and coupled clusters": [{"method": "AFQMC, under hydrostatic pressure", "program": "Our DFT code; VASP 6.6.1", "structure_from": "r²SCAN+rVV10", "calculation": "AFQMC on the volume", "qualified_as": {"bulk modulus": "in a supercell of 8 atoms, carried to the infinite crystal by the RPA"}, "uncertainty_of_the_calculation": {"bulk modulus": 3.0}, "notes": ["Our DFT code calculated the energy by auxiliary-field quantum Monte Carlo (AFQMC) at 28.94, 31.98 and 35.34 Å³ per atom, in a supercell of 8 atoms at one k-point, with a basis made from PBEsol's orbitals. VASP carried it to the infinite crystal by the random-phase approximation (RPA) on Hartree–Fock orbitals."], "values": {"bulk modulus": 40.3}, "minus_measured": {"bulk modulus": -1.5}}]}}